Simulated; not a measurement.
{"formula": "LaPt2", "space_group": "Fd-3m", "property": "cell", "units": {"volume": "Å³ per atom", "a": "Å"}, "notes": ["The measured volume is a single paper's, mostly at room temperature, and other papers' can differ from it by 1 or 2%.", "A calculated cell leaves out zero-point and thermal expansion, unless its method names them.", "The starting structure is a measured one from the Crystallography Open Database, with 6 atoms in the primitive cell.", "Each ground state has the lowest of a few collinear magnetic orders, which needn't be the real crystal's.", "A method without structure_from relaxed the crystal itself. Its time sums all of its runs on this crystal, with any search of magnetic orders. A method with structure_from starts from that ground state, whose runs its time leaves out, and so does one with relaxed_again_from, which then relaxes the crystal by its own method. Runs on elements and free atoms, which many crystals share, are mostly left out too. Machines differ, so like runs' times can differ severalfold. K-points are counted before symmetry."], "measured": [{"quantity": "volume", "value": 19.63, "conditions": "at an unlisted temperature", "source": "Erdmann and Keller, Journal of Solid State Chemistry 7, 40, 1973; COD 1523578"}, {"quantity": "a", "value": 7.781, "conditions": "at an unlisted temperature", "source": "Erdmann and Keller, Journal of Solid State Chemistry 7, 40, 1973; COD 1523578"}], "calculated": {"learned potentials": [{"method": "MACE-MPA-0 (a learned potential that was trained on PBE), at its own relaxed structure and not DFT's", "program": "UPET 0.3.1; MACE 0.3.16; ASE 3.30", "calculation": "a look by learned potentials", "values": {"volume": 20.26}, "minus_measured": {"volume": 0.63}, "vCPU_hours": 0.44, "longest_run": "The learned potentials MACE-MPA-0, PET-MAD, PET-OMat and PET-OMATPES, relaxation in each (23 atoms): 65 s on 4 vCPUs (AMD EPYC)", "time_is_shared_with": ["PET-MAD", "PET-OMATPES", "PET-OMat"]}, {"method": "PET-MAD (a learned potential that was trained on r²SCAN), at its own relaxed structure and not DFT's", "program": "UPET 0.3.1; MACE 0.3.16; ASE 3.30", "calculation": "a look by learned potentials", "values": {"volume": 20.03}, "minus_measured": {"volume": 0.4}, "vCPU_hours": 0.44, "longest_run": "The learned potentials MACE-MPA-0, PET-MAD, PET-OMat and PET-OMATPES, relaxation in each (23 atoms): 65 s on 4 vCPUs (AMD EPYC)", "time_is_shared_with": ["PET-OMATPES", "PET-OMat", "MACE-MPA-0"]}, {"method": "PET-OMat (a learned potential that was trained on PBE), at its own relaxed structure and not DFT's", "program": "UPET 0.3.1; MACE 0.3.16; ASE 3.30", "calculation": "a look by learned potentials", "values": {"volume": 20.23}, "minus_measured": {"volume": 0.6}, "vCPU_hours": 0.44, "longest_run": "The learned potentials MACE-MPA-0, PET-MAD, PET-OMat and PET-OMATPES, relaxation in each (23 atoms): 65 s on 4 vCPUs (AMD EPYC)", "time_is_shared_with": ["PET-MAD", "PET-OMATPES", "MACE-MPA-0"]}, {"method": "PET-OMATPES (a learned potential that was trained on r²SCAN), at its own relaxed structure and not DFT's", "program": "UPET 0.3.1; MACE 0.3.16; ASE 3.30", "calculation": "a look by learned potentials", "values": {"volume": 19.94}, "minus_measured": {"volume": 0.31}, "vCPU_hours": 0.44, "longest_run": "The learned potentials MACE-MPA-0, PET-MAD, PET-OMat and PET-OMATPES, relaxation in each (23 atoms): 65 s on 4 vCPUs (AMD EPYC)", "time_is_shared_with": ["PET-MAD", "PET-OMat", "MACE-MPA-0"]}], "the local density approximation": [{"method": "LDA", "program": "our DFT code", "values": {"volume": 18.98, "a": 7.695}, "minus_measured": {"volume": -0.65, "a": -0.086}, "volume_above_measured_percent": -3.3, "magnetic_order": "none", "vCPU_hours": 0.033, "longest_run": "Our DFT code, LDA relaxation (6 atoms, 7×7×7 k-mesh, 5 steps): 5 s on 4 vCPUs (AMD EPYC)"}], "GGAs": [{"method": "AM05", "program": "VASP 6.6.1", "values": {"volume": 19.26, "a": 7.732}, "minus_measured": {"volume": -0.37, "a": -0.049}, "volume_above_measured_percent": -1.9, "magnetic_order": "none"}, {"method": "BLYP", "program": "our DFT code", "values": {"volume": 21.56, "a": 8.028}, "minus_measured": {"volume": 1.93, "a": 0.247}, "volume_above_measured_percent": 9.8, "magnetic_order": "none", "vCPU_hours": 0.033, "longest_run": "Our DFT code, BLYP relaxation (6 atoms, 7×7×7 k-mesh, 4 steps): 6 s on 4 vCPUs (AMD EPYC)"}, {"method": "PBE", "program": "VASP 6.6.1", "values": {"volume": 20.25, "a": 7.863}, "minus_measured": {"volume": 0.62, "a": 0.082}, "volume_above_measured_percent": 3.2, "magnetic_order": "none"}, {"method": "PBE", "program": "our DFT code", "values": {"volume": 20.26, "a": 7.864}, "minus_measured": {"volume": 0.63, "a": 0.083}, "volume_above_measured_percent": 3.2, "magnetic_order": "none", "vCPU_hours": 0.041, "longest_run": "Our DFT code, PBE single point with band energies (6 atoms, 7×7×7 k-mesh, bands at 72 k-points): 11 s on 4 vCPUs (AMD EPYC)"}, {"method": "PBEsol", "program": "our DFT code", "values": {"volume": 19.38, "a": 7.749}, "minus_measured": {"volume": -0.25, "a": -0.032}, "volume_above_measured_percent": -1.2, "magnetic_order": "none", "vCPU_hours": 0.03, "longest_run": "Our DFT code, PBEsol relaxation (6 atoms, 7×7×7 k-mesh, 5 steps): 5 s on 4 vCPUs (AMD EPYC)"}, {"method": "PBEsol", "program": "VASP 6.6.1", "values": {"volume": 19.35, "a": 7.744}, "minus_measured": {"volume": -0.28, "a": -0.037}, "volume_above_measured_percent": -1.4, "magnetic_order": "none"}, {"method": "revPBE", "program": "our DFT code", "values": {"volume": 20.57, "a": 7.903}, "minus_measured": {"volume": 0.94, "a": 0.122}, "volume_above_measured_percent": 4.8, "magnetic_order": "none", "vCPU_hours": 0.034, "longest_run": "Our DFT code, revPBE relaxation (6 atoms, 7×7×7 k-mesh, 5 steps): 6 s on 4 vCPUs (AMD EPYC)"}, {"method": "RPBE", "program": "our DFT code", "values": {"volume": 20.69, "a": 7.919}, "minus_measured": {"volume": 1.06, "a": 0.138}, "volume_above_measured_percent": 5.4, "magnetic_order": "none", "vCPU_hours": 0.033, "longest_run": "Our DFT code, RPBE relaxation (6 atoms, 7×7×7 k-mesh, 6 steps): 6 s on 4 vCPUs (AMD EPYC)"}], "GGAs with dispersion forces": [{"method": "BEEF-vdW", "program": "VASP 6.6.1", "values": {"volume": 20.67, "a": 7.916}, "minus_measured": {"volume": 1.04, "a": 0.135}, "volume_above_measured_percent": 5.3, "magnetic_order": "none"}, {"method": "optB86b-vdW", "program": "VASP 6.6.1", "values": {"volume": 19.8, "a": 7.803}, "minus_measured": {"volume": 0.17, "a": 0.022}, "volume_above_measured_percent": 0.9, "magnetic_order": "none"}, {"method": "optB88-vdW", "program": "VASP 6.6.1", "values": {"volume": 20.28, "a": 7.866}, "minus_measured": {"volume": 0.65, "a": 0.085}, "volume_above_measured_percent": 3.3, "magnetic_order": "none"}, {"method": "PBE+D3", "program": "our DFT code", "values": {"volume": 19.55, "a": 7.77}, "minus_measured": {"volume": -0.08, "a": -0.011}, "volume_above_measured_percent": -0.4, "magnetic_order": "none", "vCPU_hours": 0.038, "longest_run": "Our DFT code, PBE+D3 single point with band energies (6 atoms, 7×7×7 k-mesh, bands at 72 k-points): 10 s on 4 vCPUs (AMD EPYC)"}, {"method": "rev-vdW-DF2", "program": "VASP 6.6.1", "values": {"volume": 19.86, "a": 7.811}, "minus_measured": {"volume": 0.23, "a": 0.03}, "volume_above_measured_percent": 1.2, "magnetic_order": "none"}, {"method": "revPBE+D3", "program": "our DFT code", "values": {"volume": 19.25, "a": 7.731}, "minus_measured": {"volume": -0.38, "a": -0.05}, "volume_above_measured_percent": -1.9, "magnetic_order": "none", "vCPU_hours": 0.034, "longest_run": "Our DFT code, revPBE+D3 relaxation (6 atoms, 7×7×7 k-mesh, 5 steps): 5 s on 4 vCPUs (AMD EPYC)"}, {"method": "rVV10", "program": "VASP 6.6.1", "values": {"volume": 20.95, "a": 7.952}, "minus_measured": {"volume": 1.32, "a": 0.171}, "volume_above_measured_percent": 6.7, "magnetic_order": "none"}, {"method": "vdW-DF-cx", "program": "VASP 6.6.1", "values": {"volume": 19.48, "a": 7.762}, "minus_measured": {"volume": -0.15, "a": -0.019}, "volume_above_measured_percent": -0.7, "magnetic_order": "none"}, {"method": "vdW-DF2", "program": "VASP 6.6.1", "values": {"volume": 22.42, "a": 8.133}, "minus_measured": {"volume": 2.79, "a": 0.352}, "volume_above_measured_percent": 14.2, "magnetic_order": "none"}, {"method": "vdW-DF3-opt2", "program": "VASP 6.6.1", "values": {"volume": 19.79, "a": 7.802}, "minus_measured": {"volume": 0.16, "a": 0.021}, "volume_above_measured_percent": 0.8, "magnetic_order": "none"}], "meta-GGAs": [{"method": "LAK", "program": "VASP 6.6.1", "values": {"volume": 20.92, "a": 7.948}, "minus_measured": {"volume": 1.29, "a": 0.167}, "volume_above_measured_percent": 6.6, "magnetic_order": "none"}, {"method": "MS2", "program": "VASP 6.6.1", "values": {"volume": 19.33, "a": 7.742}, "minus_measured": {"volume": -0.3, "a": -0.039}, "volume_above_measured_percent": -1.5, "magnetic_order": "none"}, {"method": "revTPSS", "program": "VASP 6.6.1", "values": {"volume": 19.44, "a": 7.756}, "minus_measured": {"volume": -0.19, "a": -0.025}, "volume_above_measured_percent": -1.0, "magnetic_order": "none"}, {"method": "r²SCAN", "program": "our DFT code", "values": {"volume": 19.95, "a": 7.823}, "minus_measured": {"volume": 0.32, "a": 0.042}, "volume_above_measured_percent": 1.6, "magnetic_order": "none", "vCPU_hours": 0.066, "longest_run": "Our DFT code, r²SCAN single point with band energies (6 atoms, 7×7×7 k-mesh, bands at 233 k-points): 10 s on 4 vCPUs (AMD EPYC)"}, {"method": "r²SCAN", "program": "VASP 6.6.1", "values": {"volume": 19.91, "a": 7.817}, "minus_measured": {"volume": 0.28, "a": 0.036}, "volume_above_measured_percent": 1.4, "magnetic_order": "none"}, {"method": "r²SCAN", "program": "ABINIT 10.8.3", "values": {"volume": 20.05, "a": 7.837}, "minus_measured": {"volume": 0.42, "a": 0.056}, "volume_above_measured_percent": 2.2, "magnetic_order": "none"}, {"method": "r²SCAN+D3", "program": "our DFT code", "values": {"volume": 19.63, "a": 7.781}, "minus_measured": {"volume": 0.0, "a": 0.0}, "volume_above_measured_percent": 0.0, "magnetic_order": "none", "vCPU_hours": 0.062, "longest_run": "Our DFT code, r²SCAN+D3 single point with band energies (6 atoms, 7×7×7 k-mesh, bands at 72 k-points): 12 s on 4 vCPUs (AMD EPYC)"}, {"method": "r²SCAN+D4", "program": "our DFT code", "values": {"volume": 19.77, "a": 7.799}, "minus_measured": {"volume": 0.14, "a": 0.018}, "volume_above_measured_percent": 0.7, "magnetic_order": "none", "vCPU_hours": 0.057, "longest_run": "Our DFT code, r²SCAN+D4 single point with band energies (6 atoms, 7×7×7 k-mesh, bands at 233 k-points): 10 s on 4 vCPUs (AMD EPYC)"}, {"method": "r²SCAN+rVV10", "program": "our DFT code", "values": {"volume": 19.68, "a": 7.788}, "minus_measured": {"volume": 0.05, "a": 0.007}, "volume_above_measured_percent": 0.3, "magnetic_order": "none", "vCPU_hours": 0.099, "longest_run": "Our DFT code, r²SCAN+rVV10 single point with band energies (6 atoms, 7×7×7 k-mesh, bands at 72 k-points): 12 s on 4 vCPUs (AMD EPYC)"}, {"method": "SCAN", "program": "VASP 6.6.1", "values": {"volume": 19.42, "a": 7.753}, "minus_measured": {"volume": -0.21, "a": -0.028}, "volume_above_measured_percent": -1.1, "magnetic_order": "none"}], "hybrid functionals": [{"method": "B3LYP", "program": "our DFT code", "values": {"volume": 20.94, "a": 7.951}, "minus_measured": {"volume": 1.31, "a": 0.17}, "volume_above_measured_percent": 6.7, "magnetic_order": "none", "vCPU_hours": 1.3, "longest_run": "Our DFT code, B3LYP relaxation (6 atoms, 5×5×5 k-mesh, 5 steps): 2.4 min on 16 vCPUs (AMD EPYC)"}, {"method": "HSE06", "program": "our DFT code", "values": {"volume": 19.8, "a": 7.804}, "minus_measured": {"volume": 0.17, "a": 0.023}, "volume_above_measured_percent": 0.9, "magnetic_order": "none", "vCPU_hours": 0.86, "longest_run": "Our DFT code, HSE06 relaxation (6 atoms, 5×5×5 k-mesh, 4 steps): 55 s on 16 vCPUs (AMD EPYC)"}, {"method": "HSE06", "program": "VASP 6.6.1", "values": {"volume": 19.85, "a": 7.81}, "minus_measured": {"volume": 0.22, "a": 0.029}, "volume_above_measured_percent": 1.1, "magnetic_order": "ferromagnetic, too faint to trust"}, {"method": "HSE06+D3", "program": "our DFT code", "values": {"volume": 18.84, "a": 7.675}, "minus_measured": {"volume": -0.79, "a": -0.106}, "volume_above_measured_percent": -4.0, "magnetic_order": "none", "vCPU_hours": 0.97, "longest_run": "Our DFT code, HSE06+D3 relaxation (6 atoms, 5×5×5 k-mesh, 5 steps): 95 s on 16 vCPUs (AMD EPYC)"}, {"method": "HSEsol", "program": "our DFT code", "values": {"volume": 19.28, "a": 7.735}, "minus_measured": {"volume": -0.35, "a": -0.046}, "volume_above_measured_percent": -1.8, "magnetic_order": "none", "vCPU_hours": 0.88, "longest_run": "Our DFT code, HSEsol relaxation (6 atoms, 5×5×5 k-mesh, 5 steps): 78 s on 16 vCPUs (Intel Xeon)"}, {"method": "PBE0", "program": "our DFT code", "values": {"volume": 19.82, "a": 7.806}, "minus_measured": {"volume": 0.19, "a": 0.025}, "volume_above_measured_percent": 1.0, "magnetic_order": "none", "vCPU_hours": 1.3, "longest_run": "Our DFT code, PBE0 single point (6 atoms, 5×5×5 k-mesh, spin-polarised): 98 s on 16 vCPUs (AMD EPYC)"}, {"method": "r²SCAN0", "program": "our DFT code", "values": {"volume": 19.67, "a": 7.786}, "minus_measured": {"volume": 0.04, "a": 0.005}, "volume_above_measured_percent": 0.2, "magnetic_order": "none", "vCPU_hours": 1.3, "longest_run": "Our DFT code, r²SCAN0 single point (6 atoms, 5×5×5 k-mesh, spin-polarised): 1.8 min on 16 vCPUs (Intel Xeon)"}, {"method": "r²SCANh", "program": "our DFT code", "values": {"volume": 19.84, "a": 7.808}, "minus_measured": {"volume": 0.21, "a": 0.027}, "volume_above_measured_percent": 1.1, "magnetic_order": "none", "vCPU_hours": 1.1, "longest_run": "Our DFT code, r²SCANh relaxation (6 atoms, 5×5×5 k-mesh, 4 steps): 2.2 min on 16 vCPUs (Intel Xeon)"}]}, "without_a_value": [{"methods": ["r²SCAN-L in VASP"], "why": "Our set-up doesn't run it."}, {"methods": ["OFR2 in VASP"], "why": "Our set-up doesn't run it."}]}